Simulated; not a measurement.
{"formula": "SrTiO3", "space_group": "Pm-3m", "property": "formation and cohesive energy", "units": {"formation energy": "eV per atom", "cohesive energy": "eV per atom"}, "notes": ["A measured enthalpy of formation is usually for about 298 K, and from the elements in their standard states. It includes zero-point motion and the heat that the compound and its elements take up from 0 K, which a calculated formation energy leaves out.", "The measured volume is a single paper's, mostly at room temperature, and other papers' can differ from it by 1 or 2%.", "The starting structure is a measured one from the Crystallography Open Database, with 5 atoms in the primitive cell.", "A method without structure_from relaxed the crystal itself. Its time sums all of its runs on this crystal, with any search of magnetic orders. A method with structure_from starts from that ground state, whose runs its time leaves out, and so does one with relaxed_again_from, which then relaxes the crystal by its own method. Runs on elements and free atoms, which many crystals share, are mostly left out too. Machines differ, so like runs' times can differ severalfold. K-points are counted before symmetry."], "measured": [{"quantity": "enthalpy of formation", "value": -3.463, "conditions": "at room temperature, taken here to be of the form with space group Pm-3m", "source": "quoted by Friedrich et al., arXiv:1811.08952, 2018"}, {"quantity": "cohesive energy", "value": 6.33, "conditions": "as an enthalpy, which we made from the first enthalpy of formation above and the elements' measured enthalpies of atomisation at 298 K", "source": "for the elements, McBride et al., NASA Glenn Coefficients for Calculating Thermodynamic Properties of Individual Species, 2002; Cox et al., CODATA Key Values for Thermodynamics, 1989", "remark": "Vibrations, and the free atoms' spin–orbit coupling, usually put such a value below the cohesive energy that is calculated without them, most of all with light or with heavy elements."}], "calculated": {"learned potentials": [{"method": "MACE-MPA-0 (a learned potential that was trained on PBE), at its own relaxed structure and not DFT's", "program": "UPET 0.3.1; MACE 0.3.16; ASE 3.30", "values": {"formation energy": -3.083}, "minus_measured": {"formation energy": 0.38}, "vCPU_hours": 0.62, "longest_run": "The learned potentials MACE-MPA-0, PET-MAD, PET-OMat and PET-OMATPES, relaxation in each (28 atoms): 50 s on 4 vCPUs (AMD EPYC)", "time_is_shared_with": ["PET-MAD", "PET-OMATPES", "PET-OMat"]}, {"method": "PET-MAD (a learned potential that was trained on r²SCAN), at its own relaxed structure and not DFT's", "program": "UPET 0.3.1; MACE 0.3.16; ASE 3.30", "values": {"formation energy": -3.474}, "minus_measured": {"formation energy": -0.011}, "vCPU_hours": 0.62, "longest_run": "The learned potentials MACE-MPA-0, PET-MAD, PET-OMat and PET-OMATPES, relaxation in each (28 atoms): 50 s on 4 vCPUs (AMD EPYC)", "time_is_shared_with": ["PET-OMATPES", "PET-OMat", "MACE-MPA-0"]}, {"method": "PET-OMat (a learned potential that was trained on PBE), at its own relaxed structure and not DFT's", "program": "UPET 0.3.1; MACE 0.3.16; ASE 3.30", "values": {"formation energy": -3.132}, "minus_measured": {"formation energy": 0.331}, "vCPU_hours": 0.62, "longest_run": "The learned potentials MACE-MPA-0, PET-MAD, PET-OMat and PET-OMATPES, relaxation in each (28 atoms): 50 s on 4 vCPUs (AMD EPYC)", "time_is_shared_with": ["PET-MAD", "PET-OMATPES", "MACE-MPA-0"]}, {"method": "PET-OMATPES (a learned potential that was trained on r²SCAN), at its own relaxed structure and not DFT's", "program": "UPET 0.3.1; MACE 0.3.16; ASE 3.30", "values": {"formation energy": -3.43}, "minus_measured": {"formation energy": 0.033}, "vCPU_hours": 0.62, "longest_run": "The learned potentials MACE-MPA-0, PET-MAD, PET-OMat and PET-OMATPES, relaxation in each (28 atoms): 50 s on 4 vCPUs (AMD EPYC)", "time_is_shared_with": ["PET-MAD", "PET-OMat", "MACE-MPA-0"]}], "the local density approximation": [{"method": "LDA", "program": "our DFT code", "notes": ["Its PAW files were made for PBE, and in tests two programs' LDA formation energies typically differed by 0.01 eV per atom, and by 0.02 in oxides."], "values": {"formation energy": -3.544}, "minus_measured": {"formation energy": -0.081}, "volume_above_measured_percent": -3.9, "vCPU_hours": 0.016, "longest_run": "Our DFT code, LDA single point (5 atoms, 256 k-points, spin-polarised): 5 s on 4 vCPUs (Intel Xeon)"}], "GGAs": [{"method": "BLYP", "program": "our DFT code", "values": {"formation energy": -3.261}, "minus_measured": {"formation energy": 0.202}, "volume_above_measured_percent": 5.3, "vCPU_hours": 0.019, "longest_run": "Our DFT code, BLYP single point (5 atoms, 128 k-points, spin-polarised): 8 s on 4 vCPUs (Intel Xeon)"}, {"method": "PBE", "program": "VASP 6.6.1", "values": {"formation energy": -3.142}, "minus_measured": {"formation energy": 0.321}, "volume_above_measured_percent": 2.4}, {"method": "PBE", "program": "our DFT code", "values": {"formation energy": -3.138}, "minus_measured": {"formation energy": 0.325}, "volume_above_measured_percent": 2.4, "vCPU_hours": 0.027, "longest_run": "Our DFT code, PBE relaxation (5 atoms, 128 k-points, 4 steps): 10 s on 4 vCPUs (Intel Xeon)"}, {"method": "PBEsol", "program": "our DFT code", "values": {"formation energy": -3.253}, "minus_measured": {"formation energy": 0.21}, "volume_above_measured_percent": -1.1, "vCPU_hours": 0.011, "longest_run": "Our DFT code, PBEsol relaxation (5 atoms, 128 k-points, 4 steps): 3 s on 4 vCPUs (Intel Xeon)"}, {"method": "PBEsol", "program": "VASP 6.6.1", "values": {"formation energy": -3.261}, "minus_measured": {"formation energy": 0.202}, "volume_above_measured_percent": -1.0}, {"method": "revPBE", "program": "our DFT code", "values": {"formation energy": -2.962}, "minus_measured": {"formation energy": 0.501}, "volume_above_measured_percent": 4.5, "vCPU_hours": 0.012, "longest_run": "Our DFT code, revPBE relaxation (5 atoms, 128 k-points, 5 steps): 4 s on 4 vCPUs (Intel Xeon)", "notes_on_the_results": {"notes": ["Its formation energy is from fcc Sr (space group Fm-3m, ferromagnetic in revPBE, unlike the real metal), hcp Ti (space group P6_3/mmc) and O₂ molecules."]}}, {"method": "RPBE", "program": "our DFT code", "values": {"formation energy": -2.941}, "minus_measured": {"formation energy": 0.522}, "volume_above_measured_percent": 5.2, "vCPU_hours": 0.014, "longest_run": "Our DFT code, RPBE relaxation (5 atoms, 128 k-points, 5 steps): 4 s on 4 vCPUs (Intel Xeon)", "notes_on_the_results": {"notes": ["Its formation energy is from fcc Sr (space group Fm-3m, ferromagnetic in RPBE, unlike the real metal), hcp Ti (space group P6_3/mmc) and O₂ molecules."]}}], "GGAs with dispersion forces": [{"method": "BEEF-vdW", "program": "VASP 6.6.1", "values": {"formation energy": -3.185}, "minus_measured": {"formation energy": 0.278}, "volume_above_measured_percent": 3.4}, {"method": "optB86b-vdW", "program": "VASP 6.6.1", "values": {"formation energy": -3.392}, "minus_measured": {"formation energy": 0.071}, "volume_above_measured_percent": 0.4}, {"method": "optB88-vdW", "program": "VASP 6.6.1", "values": {"formation energy": -3.479}, "minus_measured": {"formation energy": -0.016}, "volume_above_measured_percent": 1.3}, {"method": "PBE+D3", "program": "our DFT code", "values": {"formation energy": -3.231}, "minus_measured": {"formation energy": 0.232}, "volume_above_measured_percent": 0.4, "vCPU_hours": 0.019, "longest_run": "Our DFT code, PBE+D3 relaxation (5 atoms, 128 k-points, 4 steps): 6 s on 4 vCPUs (Intel Xeon)"}, {"method": "rev-vdW-DF2", "program": "VASP 6.6.1", "values": {"formation energy": -3.372}, "minus_measured": {"formation energy": 0.091}, "volume_above_measured_percent": 0.6}, {"method": "revPBE+D3", "program": "our DFT code", "values": {"formation energy": -3.14}, "minus_measured": {"formation energy": 0.323}, "volume_above_measured_percent": 0.5, "vCPU_hours": 0.013, "longest_run": "Our DFT code, revPBE+D3 single point (5 atoms, 128 k-points, spin-polarised): 3 s on 4 vCPUs (Intel Xeon)"}, {"method": "rVV10", "program": "VASP 6.6.1", "values": {"formation energy": -3.384}, "minus_measured": {"formation energy": 0.079}, "volume_above_measured_percent": 3.3}, {"method": "vdW-DF-cx", "program": "VASP 6.6.1", "values": {"formation energy": -3.34}, "minus_measured": {"formation energy": 0.123}, "volume_above_measured_percent": -0.4}, {"method": "vdW-DF2", "program": "VASP 6.6.1", "values": {"formation energy": -3.492}, "minus_measured": {"formation energy": -0.029}, "volume_above_measured_percent": 6.8}, {"method": "vdW-DF3-opt2", "program": "VASP 6.6.1", "values": {"formation energy": -3.412}, "minus_measured": {"formation energy": 0.051}, "volume_above_measured_percent": 0.2}, {"method": "BEEF-vdW, with its ensemble's spread", "program": "VASP 6.6.1", "relaxed_again_from": "r²SCAN", "uncertainty_of_the_calculation": {"formation energy": 0.31}, "values": {"formation energy": -3.185}, "minus_measured": {"formation energy": 0.278}}], "meta-GGAs": [{"method": "LAK", "program": "VASP 6.6.1", "values": {"formation energy": -3.454}, "minus_measured": {"formation energy": 0.009}, "volume_above_measured_percent": 2.3, "notes_on_the_results": {"notes": ["Its formation energy is from fcc Sr (space group Fm-3m), ω-Ti (space group P6/mmm, ferrimagnetic in LAK, unlike the real metal; LAK puts this form 16 meV per atom lower than hcp Ti) and O₂ molecules."]}}, {"method": "MS2", "program": "VASP 6.6.1", "values": {"formation energy": -3.282}, "minus_measured": {"formation energy": 0.181}, "volume_above_measured_percent": 0.0}, {"method": "revTPSS", "program": "VASP 6.6.1", "notes": ["In our tests this functional took one or more elements, which it isn't run on, to energies that seem too low by over 0.1 eV per atom. A compound could do the same."], "values": {"formation energy": -3.227}, "minus_measured": {"formation energy": 0.236}, "volume_above_measured_percent": 0.9}, {"method": "r²SCAN", "program": "our DFT code", "notes": ["Its formation energy is from fcc Sr (space group Fm-3m, ferromagnetic in r²SCAN, unlike the real metal; the moments lower it by about 8 meV per atom), ω-Ti (space group P6/mmm, lower in r²SCAN than its usual form) and O₂ molecules."], "values": {"formation energy": -3.453, "cohesive energy": 6.45}, "minus_measured": {"formation energy": 0.01, "cohesive energy": 0.12}, "volume_above_measured_percent": 0.1, "vCPU_hours": 0.047, "longest_run": "Our DFT code, r²SCAN single point (5 atoms, 128 k-points, spin-polarised): 12 s on 4 vCPUs (Intel Xeon)"}, {"method": "r²SCAN", "program": "VASP 6.6.1", "notes": ["Its formation energy is from fcc Sr (space group Fm-3m, ferromagnetic in r²SCAN, unlike the real metal; the moments lower it by about 8 meV per atom), ω-Ti (space group P6/mmm, lower in r²SCAN than its usual form) and O₂ molecules."], "values": {"formation energy": -3.467, "cohesive energy": 6.44}, "minus_measured": {"formation energy": -0.004, "cohesive energy": 0.11}, "volume_above_measured_percent": 0.1}, {"method": "r²SCAN", "program": "ABINIT 10.8.3", "notes": ["Its formation energy is from fcc Sr (space group Fm-3m, ferromagnetic in r²SCAN, unlike the real metal; the moments lower it by about 8 meV per atom), ω-Ti (space group P6/mmm, lower in r²SCAN than its usual form) and O₂ molecules.", "With this program's PAW files, the formation energies of some oxides, nitrides and fluorides lay 0.04 to 0.07 eV per atom from another program's in tests."], "values": {"formation energy": -3.446}, "minus_measured": {"formation energy": 0.017}, "volume_above_measured_percent": 0.4}, {"method": "r²SCAN+D3", "program": "our DFT code", "values": {"formation energy": -3.503}, "minus_measured": {"formation energy": -0.04}, "volume_above_measured_percent": -0.8, "vCPU_hours": 0.018, "longest_run": "Our DFT code, r²SCAN+D3 relaxation (5 atoms, 128 k-points, 4 steps): 6 s on 4 vCPUs (Intel Xeon)", "notes_on_the_results": {"notes": ["Its formation energy is from fcc Sr (space group Fm-3m, ferromagnetic in r²SCAN+D3, unlike the real metal; the moments lower it by about 8 meV per atom), ω-Ti (space group P6/mmm; r²SCAN+D3 puts this form 22 meV per atom lower than hcp Ti) and O₂ molecules."]}}, {"method": "r²SCAN+D4", "program": "our DFT code", "values": {"formation energy": -3.506}, "minus_measured": {"formation energy": -0.043}, "volume_above_measured_percent": -0.4, "vCPU_hours": 0.018, "longest_run": "Our DFT code, r²SCAN+D4 single point (5 atoms, 128 k-points, spin-polarised): 5 s on 4 vCPUs (Intel Xeon)", "notes_on_the_results": {"notes": ["Its formation energy is from fcc Sr (space group Fm-3m, ferromagnetic in r²SCAN+D4, unlike the real metal; the moments lower it by about 8 meV per atom), ω-Ti (space group P6/mmm; r²SCAN+D4 puts this form 18 meV per atom lower than hcp Ti) and O₂ molecules."]}}, {"method": "r²SCAN+rVV10", "program": "our DFT code", "values": {"formation energy": -3.527, "cohesive energy": 6.61}, "minus_measured": {"formation energy": -0.064, "cohesive energy": 0.28}, "volume_above_measured_percent": -0.6, "vCPU_hours": 0.026, "longest_run": "Our DFT code, r²SCAN+rVV10 single point (5 atoms, 128 k-points, spin-polarised): 7 s on 4 vCPUs (Intel Xeon)", "notes_on_the_results": {"notes": ["Its formation energy is from fcc Sr (space group Fm-3m, ferromagnetic in r²SCAN+rVV10, unlike the real metal; the moments lower it by about 8 meV per atom), ω-Ti (space group P6/mmm, lower in r²SCAN+rVV10 than its usual form) and O₂ molecules."]}}, {"method": "SCAN", "program": "VASP 6.6.1", "values": {"formation energy": -3.487}, "minus_measured": {"formation energy": -0.024}, "volume_above_measured_percent": -0.6, "notes_on_the_results": {"notes": ["Its formation energy is from fcc Sr (space group Fm-3m, ferromagnetic in SCAN, unlike the real metal), ω-Ti (space group P6/mmm, ferrimagnetic in SCAN, unlike the real metal; SCAN puts this form 27 meV per atom lower than hcp Ti) and O₂ molecules."]}}], "hybrid functionals": [{"method": "B3LYP", "program": "our DFT code", "values": {}, "minus_measured": {}, "volume_above_measured_percent": 1.8, "vCPU_hours": 0.17, "longest_run": "Our DFT code, B3LYP relaxation (5 atoms, 5×5×5 k-mesh, 4 steps): 18 s on 16 vCPUs (Intel Xeon)"}, {"method": "HSE06", "program": "our DFT code", "values": {"formation energy": -3.275}, "minus_measured": {"formation energy": 0.188}, "volume_above_measured_percent": -0.8, "vCPU_hours": 0.14, "longest_run": "Our DFT code, HSE06 relaxation (5 atoms, 5×5×5 k-mesh, 4 steps): 17 s on 16 vCPUs (Intel Xeon)", "notes_on_the_results": {"notes": ["Its formation energy is from fcc Sr (space group Fm-3m, ferromagnetic in the lowest state that our search found in HSE06, unlike the real metal; the moments lower it by about 5 meV per atom), ω-Ti (space group P6/mmm, ferrimagnetic in the lowest state that our search found in HSE06, unlike the real metal; HSE06 puts this form 38 meV per atom lower than hcp Ti) and O₂ molecules."]}}, {"method": "HSE06", "program": "VASP 6.6.1", "values": {"formation energy": -3.28}, "minus_measured": {"formation energy": 0.183}, "volume_above_measured_percent": -0.8, "notes_on_the_results": {"notes": ["Its formation energy is from fcc Sr (space group Fm-3m), ω-Ti (space group P6/mmm, antiferromagnetic in the lowest state that our search found in HSE06, unlike the real metal; HSE06 puts this form 54 meV per atom lower than hcp Ti) and O₂ molecules."]}}, {"method": "HSE06+D3", "program": "our DFT code", "values": {"formation energy": -3.389}, "minus_measured": {"formation energy": 0.074}, "volume_above_measured_percent": -3.3, "vCPU_hours": 0.15, "longest_run": "Our DFT code, HSE06+D3 relaxation (5 atoms, 5×5×5 k-mesh, 4 steps): 13 s on 16 vCPUs (Intel Xeon)", "notes_on_the_results": {"notes": ["Its formation energy is from fcc Sr (space group Fm-3m, ferromagnetic in the lowest state that our search found in HSE06+D3, unlike the real metal; the moments lower it by about 5 meV per atom), ω-Ti (space group P6/mmm, ferrimagnetic in the lowest state that our search found in HSE06+D3, unlike the real metal; HSE06+D3 puts this form 37 meV per atom lower than hcp Ti) and O₂ molecules."]}}, {"method": "HSEsol", "program": "our DFT code", "values": {"formation energy": -3.392}, "minus_measured": {"formation energy": 0.071}, "volume_above_measured_percent": -3.1, "vCPU_hours": 0.2, "longest_run": "Our DFT code, HSEsol relaxation (5 atoms, 5×5×5 k-mesh, 4 steps): 29 s on 16 vCPUs (Intel Xeon)", "notes_on_the_results": {"notes": ["Its formation energy is from fcc Sr (space group Fm-3m, ferromagnetic in the lowest state that our search found in HSEsol, unlike the real metal), ω-Ti (space group P6/mmm, ferrimagnetic in the lowest state that our search found in HSEsol, unlike the real metal; HSEsol puts this form 27 meV per atom lower than hcp Ti) and O₂ molecules."]}}, {"method": "PBE0", "program": "our DFT code", "values": {}, "minus_measured": {}, "volume_above_measured_percent": -0.9, "vCPU_hours": 0.13, "longest_run": "Our DFT code, PBE0 relaxation (5 atoms, 5×5×5 k-mesh, 4 steps): 16 s on 16 vCPUs (Intel Xeon)"}, {"method": "r²SCAN0", "program": "our DFT code", "values": {}, "minus_measured": {}, "volume_above_measured_percent": -1.8, "vCPU_hours": 0.26, "longest_run": "Our DFT code, r²SCAN0 relaxation (5 atoms, 5×5×5 k-mesh, 3 steps): 36 s on 16 vCPUs (Intel Xeon)", "notes_on_the_results": {"notes": ["Its formation energy is from fcc Sr (space group Fm-3m, ferromagnetic in the lowest state that our search found in r²SCAN0, unlike the real metal), ω-Ti (space group P6/mmm; r²SCAN0 puts this form 25 meV per atom lower than hcp Ti) and O₂ molecules."]}}, {"method": "r²SCANh", "program": "our DFT code", "values": {}, "minus_measured": {}, "volume_above_measured_percent": -0.7, "vCPU_hours": 0.3, "longest_run": "Our DFT code, r²SCANh relaxation (5 atoms, 5×5×5 k-mesh, 3 steps): 54 s on 16 vCPUs (Intel Xeon)", "notes_on_the_results": {"notes": ["Its formation energy is from fcc Sr (space group Fm-3m, ferromagnetic in the lowest state that our search found in r²SCANh, unlike the real metal; the moments lower it by about 15 meV per atom), hcp Ti (space group P6_3/mmc) and O₂ molecules."]}}], "the RPA": [{"method": "RPA", "program": "VASP 6.6.1", "structure_from": "r²SCAN", "qualified_as": {"formation energy": "from hcp Ti"}, "uncertainty_of_the_calculation": {"formation energy": 0.03, "cohesive energy": 0.13}, "notes": ["The RPA's orbitals, r²SCAN's and not PBEsol's, were chosen here partly because they matched measured energies and volumes slightly better, in tests that may have included this crystal."], "values": {"formation energy": -3.4, "cohesive energy": 6.1}, "minus_measured": {"formation energy": 0.06, "cohesive energy": -0.23}}], "quantum Monte Carlo and coupled clusters": [{"method": "AFQMC", "program": "Our DFT code; VASP 6.6.1", "structure_from": "r²SCAN", "uncertainty_of_the_calculation": {"cohesive energy": 0.08}, "notes": ["Our DFT code calculated the energy by auxiliary-field quantum Monte Carlo (AFQMC) for the structure that r²SCAN relaxed, in a supercell of 10 atoms at one k-point, with a basis made from PBEsol's orbitals. VASP carried it to the infinite crystal by the random-phase approximation (RPA) on Hartree–Fock orbitals."], "values": {"cohesive energy": 6.34}, "minus_measured": {"cohesive energy": 0.01}}, {"method": "diffusion Monte Carlo", "program": "QMCPACK 4.4.0; Quantum ESPRESSO 7.5", "structure_from": "r²SCAN", "uncertainty_of_the_calculation": {"cohesive energy": 0.08}, "notes": ["In our tests, compounds of Ti were bound too weakly, by up to 0.8 eV for each such atom, so the cohesive energy of SrTiO₃ may be up to 0.16 eV per atom too low, beyond its error."], "values": {"cohesive energy": 6.28}, "minus_measured": {"cohesive energy": -0.05}}]}, "without_a_value": [{"methods": ["AM05 in VASP"], "why": "It ran, and gave no value of this that we count. Its report says: Elemental O couldn't be calculated in AM05, so there is no formation energy."}, {"methods": ["r²SCAN-L in VASP"], "why": "Our set-up doesn't run it."}, {"methods": ["OFR2 in VASP"], "why": "Our set-up doesn't run it."}]}